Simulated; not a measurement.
{"formula": "KSi2P3", "space_group": "C2/c", "property": "cell", "units": {"volume": "Å³ per atom", "a": "Å", "b": "Å", "c": "Å", "β": "degrees"}, "notes": ["The measured volume is a single paper's, mostly at room temperature, and other papers' can differ from it by 1 or 2%.", "A calculated cell leaves out zero-point and thermal expansion, unless its method names them.", "The starting structure is a measured one from the Crystallography Open Database, with 48 atoms in the primitive cell.", "The measured cell has been carried to the calculated one's setting, which needn't be its paper's.", "A method without structure_from relaxed the crystal itself. Its time sums all of its runs on this crystal, with any search of magnetic orders. A method with structure_from starts from that ground state, whose runs its time leaves out, and so does one with relaxed_again_from, which then relaxes the crystal by its own method. Runs on elements and free atoms, which many crystals share, are mostly left out too. Machines differ, so like runs' times can differ severalfold. K-points are counted before symmetry."], "measured": [{"quantity": "volume", "value": 22.43, "conditions": "at an unlisted temperature", "source": "Feng et al., Journal of Solid State Chemistry, 2013; COD 1562574"}, {"quantity": "a", "value": 10.133, "conditions": "at an unlisted temperature", "source": "Feng et al., Journal of Solid State Chemistry, 2013; COD 1562574"}, {"quantity": "b", "value": 10.138, "conditions": "at an unlisted temperature", "source": "Feng et al., Journal of Solid State Chemistry, 2013; COD 1562574"}, {"quantity": "c", "value": 21.118, "conditions": "at an unlisted temperature", "source": "Feng et al., Journal of Solid State Chemistry, 2013; COD 1562574"}, {"quantity": "β", "value": 96.88, "conditions": "at an unlisted temperature", "source": "Feng et al., Journal of Solid State Chemistry, 2013; COD 1562574"}], "calculated": {"the local density approximation": [{"method": "LDA", "program": "our DFT code", "values": {"volume": 21.49, "a": 10.03, "b": 10.028, "c": 20.667, "β": 96.94}, "minus_measured": {"volume": -0.94, "a": -0.103, "b": -0.11, "c": -0.451, "β": 0.06}, "volume_above_measured_percent": -4.2, "vCPU_hours": 0.51, "longest_run": "Our DFT code, LDA single point with band energies (48 atoms, 24 k-points, bands at 48 k-points): 28 s on 16 vCPUs (AMD EPYC)"}], "GGAs": [{"method": "AM05", "program": "VASP 6.6.1", "values": {"volume": 22.5, "a": 10.129, "b": 10.128, "c": 21.211, "β": 96.85}, "minus_measured": {"volume": 0.07, "a": -0.004, "b": -0.01, "c": 0.093, "β": -0.03}, "volume_above_measured_percent": 0.3}, {"method": "BLYP", "program": "our DFT code", "values": {"volume": 24.23, "a": 10.395, "b": 10.395, "c": 21.689, "β": 96.91}, "minus_measured": {"volume": 1.8, "a": 0.262, "b": 0.257, "c": 0.571, "β": 0.03}, "volume_above_measured_percent": 8.0, "vCPU_hours": 0.92, "longest_run": "Our DFT code, BLYP relaxation (48 atoms, 48 k-points, 4 steps): 77 s on 16 vCPUs (Intel Xeon)"}, {"method": "PBE", "program": "VASP 6.6.1", "values": {"volume": 23.07, "a": 10.216, "b": 10.216, "c": 21.372, "β": 96.86}, "minus_measured": {"volume": 0.64, "a": 0.083, "b": 0.078, "c": 0.254, "β": -0.02}, "volume_above_measured_percent": 2.8}, {"method": "PBE", "program": "our DFT code", "values": {"volume": 23.07, "a": 10.218, "b": 10.217, "c": 21.37, "β": 96.87}, "minus_measured": {"volume": 0.64, "a": 0.085, "b": 0.079, "c": 0.252, "β": -0.01}, "volume_above_measured_percent": 2.8, "vCPU_hours": 0.81, "longest_run": "Our DFT code, PBE single point with band energies (48 atoms, 15 k-points, bands at 41 k-points): 70 s on 16 vCPUs (AMD EPYC)"}, {"method": "PBEsol", "program": "our DFT code", "values": {"volume": 22.22, "a": 10.105, "b": 10.103, "c": 21.049, "β": 96.88}, "minus_measured": {"volume": -0.21, "a": -0.028, "b": -0.035, "c": -0.069, "β": 0.0}, "volume_above_measured_percent": -0.9, "vCPU_hours": 0.65, "longest_run": "Our DFT code, PBEsol single point (48 atoms, 48 k-points): 33 s on 16 vCPUs (Intel Xeon)"}, {"method": "PBEsol", "program": "VASP 6.6.1", "values": {"volume": 22.22, "a": 10.107, "b": 10.106, "c": 21.04, "β": 96.89}, "minus_measured": {"volume": -0.21, "a": -0.026, "b": -0.032, "c": -0.078, "β": 0.01}, "volume_above_measured_percent": -0.9}, {"method": "revPBE", "program": "our DFT code", "values": {"volume": 23.76, "a": 10.289, "b": 10.288, "c": 21.703, "β": 96.8}, "minus_measured": {"volume": 1.33, "a": 0.156, "b": 0.15, "c": 0.585, "β": -0.08}, "volume_above_measured_percent": 5.9, "vCPU_hours": 1.0, "longest_run": "Our DFT code, revPBE relaxation (48 atoms, 15 k-points, 6 steps): 38 s on 16 vCPUs (Intel Xeon)"}, {"method": "RPBE", "program": "our DFT code", "values": {"volume": 23.95, "a": 10.312, "b": 10.312, "c": 21.776, "β": 96.81}, "minus_measured": {"volume": 1.52, "a": 0.179, "b": 0.174, "c": 0.658, "β": -0.07}, "volume_above_measured_percent": 6.8, "vCPU_hours": 0.92, "longest_run": "Our DFT code, RPBE relaxation (48 atoms, 15 k-points, 6 steps): 40 s on 16 vCPUs (Intel Xeon)"}], "GGAs with dispersion forces": [{"method": "BEEF-vdW", "program": "VASP 6.6.1", "values": {"volume": 23.1, "a": 10.23, "b": 10.229, "c": 21.344, "β": 96.88}, "minus_measured": {"volume": 0.67, "a": 0.097, "b": 0.091, "c": 0.226, "β": 0.0}, "volume_above_measured_percent": 3.0}, {"method": "optB86b-vdW", "program": "VASP 6.6.1", "values": {"volume": 22.45, "a": 10.165, "b": 10.164, "c": 21.013, "β": 96.94}, "minus_measured": {"volume": 0.02, "a": 0.032, "b": 0.026, "c": -0.105, "β": 0.06}, "volume_above_measured_percent": 0.1}, {"method": "optB88-vdW", "program": "VASP 6.6.1", "values": {"volume": 22.69, "a": 10.211, "b": 10.211, "c": 21.047, "β": 96.97}, "minus_measured": {"volume": 0.26, "a": 0.078, "b": 0.073, "c": -0.071, "β": 0.09}, "volume_above_measured_percent": 1.1}, {"method": "PBE+D3", "program": "our DFT code", "values": {"volume": 21.99, "a": 10.076, "b": 10.075, "c": 20.944, "β": 96.91}, "minus_measured": {"volume": -0.44, "a": -0.057, "b": -0.063, "c": -0.174, "β": 0.03}, "volume_above_measured_percent": -2.0, "vCPU_hours": 0.54, "longest_run": "Our DFT code, PBE+D3 single point with band energies (48 atoms, 15 k-points, bands at 26 k-points): 37 s on 16 vCPUs (Intel Xeon)"}, {"method": "rev-vdW-DF2", "program": "VASP 6.6.1", "values": {"volume": 22.46, "a": 10.159, "b": 10.158, "c": 21.05, "β": 96.93}, "minus_measured": {"volume": 0.03, "a": 0.026, "b": 0.02, "c": -0.068, "β": 0.05}, "volume_above_measured_percent": 0.1}, {"method": "revPBE+D3", "program": "our DFT code", "values": {"volume": 21.65, "a": 10.006, "b": 10.005, "c": 20.912, "β": 96.89}, "minus_measured": {"volume": -0.78, "a": -0.127, "b": -0.133, "c": -0.206, "β": 0.01}, "volume_above_measured_percent": -3.5, "vCPU_hours": 0.54, "longest_run": "Our DFT code, revPBE+D3 single point (48 atoms, 15 k-points, spin-polarised): 25 s on 16 vCPUs (Intel Xeon)"}, {"method": "rVV10", "program": "VASP 6.6.1", "values": {"volume": 22.9, "a": 10.25, "b": 10.249, "c": 21.084, "β": 96.98}, "minus_measured": {"volume": 0.47, "a": 0.117, "b": 0.111, "c": -0.034, "β": 0.1}, "volume_above_measured_percent": 2.1}, {"method": "vdW-DF-cx", "program": "VASP 6.6.1", "values": {"volume": 22.36, "a": 10.129, "b": 10.128, "c": 21.072, "β": 96.9}, "minus_measured": {"volume": -0.07, "a": -0.004, "b": -0.01, "c": -0.046, "β": 0.02}, "volume_above_measured_percent": -0.4}, {"method": "vdW-DF2", "program": "VASP 6.6.1", "values": {"volume": 23.98, "a": 10.411, "b": 10.41, "c": 21.403, "β": 96.98}, "minus_measured": {"volume": 1.55, "a": 0.278, "b": 0.272, "c": 0.285, "β": 0.1}, "volume_above_measured_percent": 6.9}, {"method": "vdW-DF3-opt2", "program": "VASP 6.6.1", "values": {"volume": 22.32, "a": 10.145, "b": 10.145, "c": 20.976, "β": 96.95}, "minus_measured": {"volume": -0.11, "a": 0.012, "b": 0.007, "c": -0.142, "β": 0.07}, "volume_above_measured_percent": -0.5}], "meta-GGAs": [{"method": "LAK", "program": "VASP 6.6.1", "values": {"volume": 22.8, "a": 10.233, "b": 10.232, "c": 21.057, "β": 96.99}, "minus_measured": {"volume": 0.37, "a": 0.1, "b": 0.094, "c": -0.061, "β": 0.11}, "volume_above_measured_percent": 1.6}, {"method": "MS2", "program": "VASP 6.6.1", "values": {"volume": 22.53, "a": 10.155, "b": 10.154, "c": 21.123, "β": 96.9}, "minus_measured": {"volume": 0.1, "a": 0.022, "b": 0.016, "c": 0.005, "β": 0.02}, "volume_above_measured_percent": 0.4}, {"method": "revTPSS", "program": "VASP 6.6.1", "values": {"volume": 22.63, "a": 10.156, "b": 10.154, "c": 21.22, "β": 96.87}, "minus_measured": {"volume": 0.2, "a": 0.023, "b": 0.016, "c": 0.102, "β": -0.01}, "volume_above_measured_percent": 0.9}, {"method": "r²SCAN", "program": "our DFT code", "values": {"volume": 22.62, "a": 10.17, "b": 10.169, "c": 21.15, "β": 96.91}, "minus_measured": {"volume": 0.19, "a": 0.037, "b": 0.031, "c": 0.032, "β": 0.03}, "volume_above_measured_percent": 0.8, "vCPU_hours": 0.7, "longest_run": "Our DFT code, r²SCAN single point with band energies (48 atoms, 15 k-points, bands at 41 k-points): 49 s on 16 vCPUs (AMD EPYC)"}, {"method": "r²SCAN", "program": "VASP 6.6.1", "values": {"volume": 22.6, "a": 10.172, "b": 10.172, "c": 21.117, "β": 96.92}, "minus_measured": {"volume": 0.17, "a": 0.039, "b": 0.034, "c": -0.001, "β": 0.04}, "volume_above_measured_percent": 0.7}, {"method": "r²SCAN+D3", "program": "our DFT code", "values": {"volume": 22.13, "a": 10.112, "b": 10.11, "c": 20.935, "β": 96.93}, "minus_measured": {"volume": -0.3, "a": -0.021, "b": -0.028, "c": -0.183, "β": 0.05}, "volume_above_measured_percent": -1.4, "vCPU_hours": 0.54, "longest_run": "Our DFT code, r²SCAN+D3 single point with band energies (48 atoms, 15 k-points, bands at 35 k-points): 27 s on 16 vCPUs (AMD EPYC)"}, {"method": "r²SCAN+D4", "program": "our DFT code", "values": {"volume": 22.31, "a": 10.133, "b": 10.131, "c": 21.022, "β": 96.92}, "minus_measured": {"volume": -0.12, "a": 0.0, "b": -0.007, "c": -0.096, "β": 0.04}, "volume_above_measured_percent": -0.5, "vCPU_hours": 0.85, "longest_run": "Our DFT code, r²SCAN+D4 single point with band energies (48 atoms, 15 k-points, bands at 35 k-points): 87 s on 16 vCPUs (Intel Xeon)"}, {"method": "r²SCAN+rVV10", "program": "our DFT code", "values": {"volume": 22.3, "a": 10.137, "b": 10.136, "c": 20.989, "β": 96.91}, "minus_measured": {"volume": -0.13, "a": 0.004, "b": -0.002, "c": -0.129, "β": 0.03}, "volume_above_measured_percent": -0.6, "vCPU_hours": 0.69, "longest_run": "Our DFT code, r²SCAN+rVV10 single point with band energies (48 atoms, 15 k-points, bands at 35 k-points): 52 s on 16 vCPUs (Intel Xeon)"}, {"method": "r²SCAN-L", "program": "VASP 6.6.1", "values": {"volume": 22.44, "a": 10.157, "b": 10.156, "c": 21.037, "β": 96.95}, "minus_measured": {"volume": 0.01, "a": 0.024, "b": 0.018, "c": -0.081, "β": 0.07}, "volume_above_measured_percent": 0.0}, {"method": "SCAN", "program": "VASP 6.6.1", "values": {"volume": 22.45, "a": 10.154, "b": 10.154, "c": 21.06, "β": 97}, "minus_measured": {"volume": 0.02, "a": 0.021, "b": 0.016, "c": -0.058, "β": 0.12}, "volume_above_measured_percent": 0.1}], "hybrid functionals": [{"method": "B3LYP", "program": "our DFT code", "values": {"volume": 23.58, "a": 10.302, "b": 10.302, "c": 21.483, "β": 96.88}, "minus_measured": {"volume": 1.15, "a": 0.169, "b": 0.164, "c": 0.365, "β": 0.0}, "volume_above_measured_percent": 5.1, "vCPU_hours": 3.0, "longest_run": "Our DFT code, B3LYP relaxation (48 atoms, 9 k-points, 6 steps): 2.4 min on 32 vCPUs (AMD EPYC)"}, {"method": "HSE06", "program": "our DFT code", "values": {"volume": 22.71, "a": 10.168, "b": 10.167, "c": 21.239, "β": 96.88}, "minus_measured": {"volume": 0.28, "a": 0.035, "b": 0.029, "c": 0.121, "β": 0.0}, "volume_above_measured_percent": 1.2, "vCPU_hours": 3.5, "longest_run": "Our DFT code, HSE06 relaxation (48 atoms, 9 k-points, 5 steps): 3.4 min on 32 vCPUs (Intel Xeon)"}, {"method": "HSE06", "program": "VASP 6.6.1", "values": {"volume": 22.61, "a": 10.143, "b": 10.143, "c": 21.248, "β": 96.87}, "minus_measured": {"volume": 0.18, "a": 0.01, "b": 0.005, "c": 0.13, "β": -0.01}, "volume_above_measured_percent": 0.8}, {"method": "HSE06+D3", "program": "our DFT code", "values": {"volume": 21.49, "a": 10.02, "b": 10.019, "c": 20.697, "β": 96.94}, "minus_measured": {"volume": -0.94, "a": -0.113, "b": -0.119, "c": -0.421, "β": 0.06}, "volume_above_measured_percent": -4.2, "vCPU_hours": 1.7, "longest_run": "Our DFT code, HSE06+D3 relaxation (48 atoms, 9 k-points, 6 steps): 72 s on 32 vCPUs (AMD EPYC)"}, {"method": "HSEsol", "program": "our DFT code", "values": {"volume": 22.15, "a": 10.099, "b": 10.098, "c": 21.007, "β": 96.9}, "minus_measured": {"volume": -0.28, "a": -0.034, "b": -0.04, "c": -0.111, "β": 0.02}, "volume_above_measured_percent": -1.3, "vCPU_hours": 8.2, "longest_run": "Our DFT code, HSEsol relaxation (48 atoms, 9 k-points, 5 steps): 11 min on 32 vCPUs (AMD EPYC)"}, {"method": "PBE0", "program": "our DFT code", "values": {"volume": 22.67, "a": 10.163, "b": 10.163, "c": 21.225, "β": 96.88}, "minus_measured": {"volume": 0.24, "a": 0.03, "b": 0.025, "c": 0.107, "β": 0.0}, "volume_above_measured_percent": 1.1, "vCPU_hours": 2.3, "longest_run": "Our DFT code, PBE0 relaxation (48 atoms, 9 k-points, 5 steps): 2.1 min on 32 vCPUs (AMD EPYC)"}, {"method": "r²SCAN0", "program": "our DFT code", "values": {"volume": 22.45, "a": 10.143, "b": 10.143, "c": 21.103, "β": 96.92}, "minus_measured": {"volume": 0.02, "a": 0.01, "b": 0.005, "c": -0.015, "β": 0.04}, "volume_above_measured_percent": 0.1, "vCPU_hours": 2.2, "longest_run": "Our DFT code, r²SCAN0 relaxation (48 atoms, 9 k-points, 5 steps): 1.9 min on 32 vCPUs (AMD EPYC)"}, {"method": "r²SCANh", "program": "our DFT code", "values": {"volume": 22.57, "a": 10.167, "b": 10.166, "c": 21.119, "β": 96.93}, "minus_measured": {"volume": 0.14, "a": 0.034, "b": 0.028, "c": 0.001, "β": 0.05}, "volume_above_measured_percent": 0.6, "vCPU_hours": 2.2, "longest_run": "Our DFT code, r²SCANh relaxation (48 atoms, 9 k-points, 4 steps): 1.8 min on 32 vCPUs (Intel Xeon)"}]}, "without_a_value": [{"methods": ["r²SCAN in ABINIT"], "why": "It gave no result. Our own script stopped ABINIT's run of band energies, because its log had been silent for 30 minutes. But ABINIT logs only the first k-point of such a run, so it was probably still working. That is listed as an error, though the stop was ours."}, {"methods": ["OFR2 in VASP"], "why": "Our set-up doesn't run it."}]}